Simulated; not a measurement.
{"formula": "GaS", "space_group": "P6_3/mmc", "property": "permittivity and refractive index", "units": {}, "notes": ["A static permittivity can change greatly with temperature where a phonon is soft.", "The starting structure is a measured one from the Crystallography Open Database, with 8 atoms in the primitive cell.", "A method without structure_from relaxed the crystal itself. Its time sums all of its runs on this crystal, with any search of magnetic orders. A method with structure_from starts from that ground state, whose runs its time leaves out, and so does one with relaxed_again_from, which then relaxes the crystal by its own method. Runs on elements and free atoms, which many crystals share, are mostly left out too. Machines differ, so like runs' times can differ severalfold. K-points are counted before symmetry."], "notes_on_several_methods": [{"methods": ["B3LYP", "HSE06", "HSE06+D3", "HSEsol", "PBE0", "r²SCAN0", "r²SCANh"], "note": "The force constants come from a coarser k-mesh than usual, and are corrected by the change that r²SCAN shows between the two."}], "caution": "Some of these results are doubtful; see the notes after them.", "measured": [{"quantity": "static permittivity", "value": 8.63, "conditions": "a mean over directions", "source": "quoted by Petousis et al., Scientific Data, 2017"}, {"quantity": "static permittivity in the basal plane", "value": 10.6, "conditions": "in the basal plane, at 295 K, from a fit to far-infrared transmission, on a single crystal", "source": "Kuroda and Nishina, Physical Review B, 1979"}, {"quantity": "electronic permittivity in the basal plane", "value": 7.2, "conditions": "in the basal plane, at 295 K, by far-infrared transmission, on a single crystal", "source": "Kuroda and Nishina, Physical Review B, 1979"}], "calculated": {"the local density approximation": [{"method": "LDA", "program": "our DFT code", "structure_from": "LDA", "calculation": "the dielectric response", "caution": "Some of these results are doubtful; see the notes after them.", "values": {"static permittivity": 8.89, "static permittivity in the basal plane": 10.2, "electronic permittivity in the basal plane": 7.27}, "details": {"static permittivity": "a mean over directions, with 10.2 along a and 6.31 along c of the calculated P6_3/mmc cell"}, "minus_measured": {"static permittivity": 0.26, "static permittivity in the basal plane": -0.4, "electronic permittivity in the basal plane": 0.07}, "vCPU_hours": 0.13, "longest_run": "Our DFT code, LDA DFPT Γ-point phonons, permittivity and Born charges with their ground state (8 atoms, 128 k-points, 784-point k-mesh for the field's response in a reduced basis): 2.0 min on 4 vCPUs (Intel Xeon)"}], "GGAs": [{"method": "BLYP", "program": "our DFT code", "structure_from": "BLYP", "calculation": "the dielectric response", "caution": "Some of these results are doubtful; see the notes after them.", "values": {"static permittivity": 5.48, "static permittivity in the basal plane": 7.2, "electronic permittivity in the basal plane": 4.65}, "details": {"static permittivity": "a mean over directions, with 7.2 along a and 2.06 along c of the calculated P6_3/mmc cell"}, "minus_measured": {"static permittivity": -3.15, "static permittivity in the basal plane": -3.4, "electronic permittivity in the basal plane": -2.55}, "vCPU_hours": 0.2, "longest_run": "Our DFT code, BLYP DFPT Γ-point phonons, permittivity and Born charges with their ground state (8 atoms, 98 k-points, 128-point k-mesh for the field's response in a reduced basis): 46 s on 16 vCPUs (Intel Xeon)", "notes_on_the_results": {"notes": ["No mean frequency of the polar vibrations is given, since the lowest vibration came out imaginary."]}}, {"method": "PBE", "program": "our DFT code", "structure_from": "PBE", "calculation": "the dielectric response", "caution": "Some of these results are doubtful; see the notes after them.", "values": {"static permittivity": 7.4, "static permittivity in the basal plane": 9.25, "electronic permittivity in the basal plane": 6.18}, "details": {"static permittivity": "a mean over directions, with 9.25 along a and 3.71 along c of the calculated P6_3/mmc cell"}, "minus_measured": {"static permittivity": -1.23, "static permittivity in the basal plane": -1.35, "electronic permittivity in the basal plane": -1.02}, "vCPU_hours": 0.18, "longest_run": "Our DFT code, PBE DFPT Γ-point phonons, permittivity and Born charges with their ground state (8 atoms, 128 k-points, 128-point k-mesh for the field's response in a reduced basis): 41 s on 16 vCPUs (Intel Xeon)"}, {"method": "PBEsol", "program": "our DFT code", "structure_from": "PBEsol", "calculation": "the dielectric response", "caution": "Some of these results are doubtful; see the notes after them.", "values": {"static permittivity": 8.32, "static permittivity in the basal plane": 9.89, "electronic permittivity in the basal plane": 6.9}, "details": {"static permittivity": "a mean over directions, with 9.89 along a and 5.17 along c of the calculated P6_3/mmc cell"}, "minus_measured": {"static permittivity": -0.31, "static permittivity in the basal plane": -0.71, "electronic permittivity in the basal plane": -0.3}, "vCPU_hours": 0.11, "longest_run": "Our DFT code, PBEsol DFPT Γ-point phonons, permittivity and Born charges with their ground state (8 atoms, 128 k-points, 128-point k-mesh for the field's response in a reduced basis): 1.7 min on 4 vCPUs (Intel Xeon)"}, {"method": "PBEsol, on the structure from r²SCAN+rVV10", "program": "our DFT code", "structure_from": "r²SCAN+rVV10", "calculation": "the electrons' response", "values": {"electronic permittivity in the basal plane": 7.05}, "minus_measured": {"electronic permittivity in the basal plane": -0.15}, "vCPU_hours": 0.12, "longest_run": "Our DFT code, PBEsol DFPT permittivity and Born charges with their ground state (8 atoms, 128 k-points, 784-point k-mesh for the field's response in a reduced basis): 1.8 min on 4 vCPUs (Intel Xeon)"}, {"method": "revPBE", "program": "our DFT code", "structure_from": "revPBE", "calculation": "the dielectric response", "caution": "Some of these results are doubtful; see the notes after them.", "values": {"static permittivity": 6.37, "static permittivity in the basal plane": 8.21, "electronic permittivity in the basal plane": 5.39}, "details": {"static permittivity": "a mean over directions, with 8.21 along a and 2.67 along c of the calculated P6_3/mmc cell"}, "minus_measured": {"static permittivity": -2.26, "static permittivity in the basal plane": -2.39, "electronic permittivity in the basal plane": -1.81}, "vCPU_hours": 0.42, "longest_run": "Our DFT code, revPBE DFPT Γ-point phonons, permittivity and Born charges with their ground state (8 atoms, 128 k-points, 128-point k-mesh for the field's response in a reduced basis): 94 s on 16 vCPUs (Intel Xeon)"}, {"method": "RPBE", "program": "our DFT code", "structure_from": "RPBE", "calculation": "the dielectric response", "caution": "Some of these results are doubtful; see the notes after them.", "values": {"static permittivity": 6.89, "static permittivity in the basal plane": 8.8, "electronic permittivity in the basal plane": 5.7}, "details": {"static permittivity": "a mean over directions, with 8.8 along a and 3.07 along c of the calculated P6_3/mmc cell"}, "minus_measured": {"static permittivity": -1.74, "static permittivity in the basal plane": -1.8, "electronic permittivity in the basal plane": -1.5}, "vCPU_hours": 0.18, "longest_run": "Our DFT code, RPBE DFPT Γ-point phonons, permittivity and Born charges with their ground state (8 atoms, 128 k-points, 128-point k-mesh for the field's response in a reduced basis): 40 s on 16 vCPUs (Intel Xeon)"}], "GGAs with dispersion forces": [{"method": "PBE+D3", "program": "our DFT code", "structure_from": "PBE+D3", "calculation": "the dielectric response", "caution": "Some of these results are doubtful; see the notes after them.", "values": {"static permittivity": 8.82, "static permittivity in the basal plane": 10.2, "electronic permittivity in the basal plane": 6.99}, "details": {"static permittivity": "a mean over directions, with 10.2 along a and 6.01 along c of the calculated P6_3/mmc cell"}, "minus_measured": {"static permittivity": 0.19, "static permittivity in the basal plane": -0.4, "electronic permittivity in the basal plane": -0.21}, "vCPU_hours": 0.12, "longest_run": "Our DFT code, PBE+D3 DFPT Γ-point phonons, permittivity and Born charges with their ground state (8 atoms, 128 k-points, 576-point k-mesh for the field's response in a reduced basis): 1.8 min on 4 vCPUs (Intel Xeon)"}, {"method": "revPBE+D3", "program": "our DFT code", "structure_from": "revPBE+D3", "calculation": "the dielectric response", "caution": "Some of these results are doubtful; see the notes after them.", "values": {"static permittivity": 9.0, "static permittivity in the basal plane": 10.3, "electronic permittivity in the basal plane": 7.04}, "details": {"static permittivity": "a mean over directions, with 10.3 along a and 6.47 along c of the calculated P6_3/mmc cell"}, "minus_measured": {"static permittivity": 0.37, "static permittivity in the basal plane": -0.3, "electronic permittivity in the basal plane": -0.16}, "vCPU_hours": 0.12, "longest_run": "Our DFT code, revPBE+D3 DFPT Γ-point phonons, permittivity and Born charges with their ground state (8 atoms, 128 k-points, 576-point k-mesh for the field's response in a reduced basis): 1.9 min on 4 vCPUs (Intel Xeon)"}], "meta-GGAs": [{"method": "r²SCAN", "program": "our DFT code", "structure_from": "r²SCAN+rVV10", "calculation": "the dielectric response", "values": {"electronic permittivity in the basal plane": 6.37}, "minus_measured": {"electronic permittivity in the basal plane": -0.83}, "vCPU_hours": 0.37, "longest_run": "Our DFT code, r²SCAN DFPT permittivity and Born charges with their ground state (8 atoms, 128 k-points, 128-point k-mesh for the field's response in a reduced basis, 1,024-point k-mesh for the sum of the electric susceptibility): 49 s on 16 vCPUs (Intel Xeon)", "time_is_shared_with": ["r²SCAN+rVV10"]}, {"method": "r²SCAN", "program": "our DFT code", "structure_from": "r²SCAN", "calculation": "the dielectric response", "values": {"static permittivity": 7.67, "static permittivity in the basal plane": 9.16, "electronic permittivity in the basal plane": 6.17}, "details": {"static permittivity": "a mean over directions, with 9.16 along a and 4.67 along c of the calculated P6_3/mmc cell"}, "minus_measured": {"static permittivity": -0.96, "static permittivity in the basal plane": -1.44, "electronic permittivity in the basal plane": -1.03}, "vCPU_hours": 0.26, "longest_run": "Our DFT code, r²SCAN DFPT Γ-point phonons, permittivity and Born charges with their ground state (8 atoms, 128 k-points, 128-point k-mesh for the field's response in a reduced basis): 59 s on 16 vCPUs (Intel Xeon)"}, {"method": "r²SCAN", "program": "our DFT code", "structure_from": "r²SCAN+D4", "calculation": "the dielectric response", "values": {"electronic permittivity in the basal plane": 6.35}, "minus_measured": {"electronic permittivity in the basal plane": -0.85}, "vCPU_hours": 0.28, "longest_run": "Our DFT code, r²SCAN DFPT permittivity and Born charges with their ground state (8 atoms, 128 k-points, 128-point k-mesh for the field's response in a reduced basis): 50 s on 16 vCPUs (Intel Xeon)", "time_is_shared_with": ["r²SCAN+D4"]}, {"method": "r²SCAN+D3", "program": "our DFT code", "structure_from": "r²SCAN+D3", "calculation": "the dielectric response", "caution": "Some of these results are doubtful; see the notes after them.", "values": {"static permittivity": 8.0, "static permittivity in the basal plane": 9.36, "electronic permittivity in the basal plane": 6.37}, "details": {"static permittivity": "a mean over directions, with 9.36 along a and 5.29 along c of the calculated P6_3/mmc cell"}, "minus_measured": {"static permittivity": -0.63, "static permittivity in the basal plane": -1.24, "electronic permittivity in the basal plane": -0.83}, "vCPU_hours": 0.32, "longest_run": "Our DFT code, r²SCAN+D3 DFPT Γ-point phonons, permittivity and Born charges with their ground state (8 atoms, 128 k-points, 128-point k-mesh for the field's response in a reduced basis): 71 s on 16 vCPUs (Intel Xeon)"}, {"method": "r²SCAN+D4", "program": "our DFT code", "structure_from": "r²SCAN+D4", "calculation": "the dielectric response", "values": {"static permittivity": 7.98, "static permittivity in the basal plane": 9.35}, "details": {"static permittivity": "a mean over directions, with 9.35 along a and 5.24 along c of the calculated P6_3/mmc cell"}, "minus_measured": {"static permittivity": -0.65, "static permittivity in the basal plane": -1.25}, "vCPU_hours": 0.28, "longest_run": "Our DFT code, r²SCAN DFPT permittivity and Born charges with their ground state (8 atoms, 128 k-points, 128-point k-mesh for the field's response in a reduced basis): 50 s on 16 vCPUs (Intel Xeon)", "time_is_shared_with": ["r²SCAN"]}, {"method": "r²SCAN+rVV10", "program": "our DFT code", "structure_from": "r²SCAN+rVV10", "calculation": "the dielectric response", "values": {"static permittivity": 8.03, "static permittivity in the basal plane": 9.39}, "details": {"static permittivity": "a mean over directions, with 9.39 along a and 5.31 along c of the calculated P6_3/mmc cell"}, "minus_measured": {"static permittivity": -0.6, "static permittivity in the basal plane": -1.21}, "vCPU_hours": 0.37, "longest_run": "Our DFT code, r²SCAN DFPT permittivity and Born charges with their ground state (8 atoms, 128 k-points, 128-point k-mesh for the field's response in a reduced basis, 1,024-point k-mesh for the sum of the electric susceptibility): 49 s on 16 vCPUs (Intel Xeon)", "time_is_shared_with": ["r²SCAN"]}, {"method": "r²SCAN+rVV10", "program": "VASP 6.6.1", "structure_from": "r²SCAN+rVV10", "calculation": "the dielectric response", "notes": ["VASP calculated the response to a field from finite fields, and the vibrations at Γ from displacements in r²SCAN+rVV10, for the crystal as our DFT code relaxed it."], "values": {"static permittivity": 8.03, "static permittivity in the basal plane": 9.37, "electronic permittivity in the basal plane": 6.38}, "details": {"static permittivity": "a mean over directions, with 9.37 along a and 5.35 along c of the calculated P6_3/mmc cell"}, "minus_measured": {"static permittivity": -0.6, "static permittivity in the basal plane": -1.23, "electronic permittivity in the basal plane": -0.82}}, {"method": "r²SCAN+rVV10 with independent particles and r²SCAN+rVV10's gap", "program": "our DFT code", "structure_from": "r²SCAN+rVV10", "calculation": "an absorption spectrum", "qualified_as": {"electronic permittivity": "a mean over directions"}, "values": {"electronic permittivity": 6.62}, "vCPU_hours": 0.16, "longest_run": "Our DFT code, r²SCAN+rVV10 single point with independent-particle optics (8 atoms, 128 k-points, 34 empty bands): 2.3 min on 4 vCPUs (Intel Xeon)"}, {"method": "r²SCAN, on the structure from r²SCAN+rVV10", "program": "our DFT code", "structure_from": "r²SCAN+rVV10", "calculation": "the electrons' response", "values": {"electronic permittivity in the basal plane": 6.37}, "minus_measured": {"electronic permittivity in the basal plane": -0.83}, "vCPU_hours": 0.22, "longest_run": "Our DFT code, r²SCAN DFPT permittivity and Born charges with their ground state (8 atoms, 128 k-points, 128-point k-mesh for the field's response in a reduced basis): 49 s on 16 vCPUs (Intel Xeon)"}], "hybrid functionals": [{"method": "B3LYP", "program": "our DFT code", "structure_from": "B3LYP", "calculation": "the dielectric response", "caution": "Some of these results are doubtful; see the notes after them.", "values": {"static permittivity": 5.52, "static permittivity in the basal plane": 7.12, "electronic permittivity in the basal plane": 4.6}, "details": {"static permittivity": "a mean over directions, with 7.12 along a and 2.32 along c of the calculated P6_3/mmc cell"}, "minus_measured": {"static permittivity": -3.11, "static permittivity in the basal plane": -3.48, "electronic permittivity in the basal plane": -2.6}, "vCPU_hours": 2.5, "longest_run": "Our DFT code, B3LYP DFPT Γ-point phonons with their ground state (8 atoms, 36 k-points): 1.9 min on 32 vCPUs (AMD EPYC)"}, {"method": "HSE06", "program": "our DFT code", "structure_from": "HSE06", "calculation": "the dielectric response", "caution": "Some of these results are doubtful; see the notes after them.", "values": {"static permittivity": 6.94, "static permittivity in the basal plane": 8.54, "electronic permittivity in the basal plane": 5.68}, "details": {"static permittivity": "a mean over directions, with 8.54 along a and 3.75 along c of the calculated P6_3/mmc cell"}, "minus_measured": {"static permittivity": -1.69, "static permittivity in the basal plane": -2.06, "electronic permittivity in the basal plane": -1.52}, "vCPU_hours": 5.2, "longest_run": "Our DFT code, HSE06 DFPT permittivity and Born charges with their ground state (8 atoms, 25 k-points, 200-point k-mesh for the field's response in a reduced basis, 16-point k-mesh for the exact exchange in that response): 13 min on 16 vCPUs (Intel Xeon)"}, {"method": "HSE06+D3", "program": "our DFT code", "structure_from": "HSE06+D3", "calculation": "the dielectric response", "values": {"static permittivity": 8.04, "static permittivity in the basal plane": 9.27, "electronic permittivity in the basal plane": 6.33}, "details": {"static permittivity": "a mean over directions, with 9.27 along a and 5.58 along c of the calculated P6_3/mmc cell"}, "minus_measured": {"static permittivity": -0.59, "static permittivity in the basal plane": -1.33, "electronic permittivity in the basal plane": -0.87}, "vCPU_hours": 13, "longest_run": "Our DFT code, HSE06 DFPT permittivity and Born charges with their ground state (8 atoms, 50 k-points, 784-point k-mesh for the field's response in a reduced basis, 16-point k-mesh for the exact exchange in that response): 36 min on 16 vCPUs (Intel Xeon)"}, {"method": "HSE06, on the structure from r²SCAN+rVV10", "program": "our DFT code", "structure_from": "r²SCAN+rVV10", "calculation": "the electrons' response", "values": {"electronic permittivity in the basal plane": 6.21}, "minus_measured": {"electronic permittivity in the basal plane": -0.99}, "vCPU_hours": 12, "longest_run": "Our DFT code, HSE06 DFPT permittivity and Born charges with their ground state (8 atoms, 50 k-points, 784-point k-mesh for the field's response in a reduced basis, 16-point k-mesh for the exact exchange in that response): 44 min on 16 vCPUs (Intel Xeon)"}, {"method": "HSEsol", "program": "our DFT code", "structure_from": "HSEsol", "calculation": "the dielectric response", "caution": "Some of these results are doubtful; see the notes after them.", "values": {"static permittivity": 7.48, "static permittivity in the basal plane": 8.91, "electronic permittivity in the basal plane": 6.1}, "details": {"static permittivity": "a mean over directions, with 8.91 along a and 4.62 along c of the calculated P6_3/mmc cell"}, "minus_measured": {"static permittivity": -1.15, "static permittivity in the basal plane": -1.69, "electronic permittivity in the basal plane": -1.1}, "vCPU_hours": 4.8, "longest_run": "Our DFT code, HSEsol DFPT permittivity and Born charges with their ground state (8 atoms, 50 k-points, 128-point k-mesh for the field's response in a reduced basis, 16-point k-mesh for the exact exchange in that response): 13 min on 16 vCPUs (Intel Xeon)"}, {"method": "PBE0", "program": "our DFT code", "structure_from": "PBE0", "calculation": "the dielectric response", "caution": "Some of these results are doubtful; see the notes after them.", "values": {"static permittivity": 6.84, "static permittivity in the basal plane": 8.41, "electronic permittivity in the basal plane": 5.6}, "details": {"static permittivity": "a mean over directions, with 8.41 along a and 3.71 along c of the calculated P6_3/mmc cell"}, "minus_measured": {"static permittivity": -1.79, "static permittivity in the basal plane": -2.19, "electronic permittivity in the basal plane": -1.6}, "vCPU_hours": 3.1, "longest_run": "Our DFT code, PBE0 DFPT Γ-point phonons with their ground state (8 atoms, 98 k-points): 3.3 min on 32 vCPUs (AMD EPYC)"}, {"method": "r²SCAN+rVV10 with independent particles and HSE06's gap", "program": "our DFT code", "structure_from": "r²SCAN+rVV10", "calculation": "an absorption spectrum", "qualified_as": {"electronic permittivity": "a mean over directions"}, "values": {"electronic permittivity": 6.17}, "vCPU_hours": 0.38, "longest_run": "Our DFT code, r²SCAN+rVV10 single point with independent-particle optics (8 atoms, 128 k-points, 34 empty bands): 2.3 min on 4 vCPUs (Intel Xeon)"}, {"method": "r²SCAN0", "program": "our DFT code", "structure_from": "r²SCAN0", "calculation": "the dielectric response", "caution": "Some of these results are doubtful; see the notes after them.", "values": {"static permittivity": 7.2, "static permittivity in the basal plane": 8.59, "electronic permittivity in the basal plane": 5.73}, "details": {"static permittivity": "a mean over directions, with 8.59 along a and 4.42 along c of the calculated P6_3/mmc cell"}, "minus_measured": {"static permittivity": -1.43, "static permittivity in the basal plane": -2.01, "electronic permittivity in the basal plane": -1.47}, "vCPU_hours": 3.8, "longest_run": "Our DFT code, r²SCAN0 DFPT permittivity and Born charges with their ground state (8 atoms, 50 k-points): 7.2 min on 16 vCPUs (Intel Xeon)"}, {"method": "r²SCANh", "program": "our DFT code", "structure_from": "r²SCANh", "calculation": "the dielectric response", "caution": "Some of these results are doubtful; see the notes after them.", "values": {"static permittivity": 7.44, "static permittivity in the basal plane": 8.87, "electronic permittivity in the basal plane": 5.93}, "details": {"static permittivity": "a mean over directions, with 8.87 along a and 4.56 along c of the calculated P6_3/mmc cell"}, "minus_measured": {"static permittivity": -1.19, "static permittivity in the basal plane": -1.73, "electronic permittivity in the basal plane": -1.27}, "vCPU_hours": 2.0, "longest_run": "Our DFT code, r²SCANh DFPT Γ-point phonons with their ground state (8 atoms, 98 k-points): 1.7 min on 32 vCPUs (AMD EPYC)"}], "GW and the Bethe–Salpeter equation": [{"method": "r²SCAN+rVV10 with independent particles and G₀W₀'s gap", "program": "our DFT code", "structure_from": "r²SCAN+rVV10", "calculation": "an absorption spectrum", "qualified_as": {"electronic permittivity": "a mean over directions"}, "values": {"electronic permittivity": 5.89}, "vCPU_hours": 7.9, "longest_run": "Our DFT code, G₀W₀@r²SCAN quasiparticle energies with their ground state (8 atoms, 12 k-points, 1,698 bands, 260 eV screening cutoff): 26 min on 16 vCPUs (Intel Xeon)"}]}, "notes_on_the_results": {"notes_on_several_methods": [{"methods": ["LDA", "BLYP", "PBE", "PBEsol", "revPBE", "RPBE", "PBE+D3", "revPBE+D3", "r²SCAN in our DFT code, on the structure from r²SCAN", "r²SCAN+D3"], "note": "The k-mesh may be coarse for the vibrations. It wasn't refined further, since a small error in their forces would change the static permittivity by under 4%."}, {"methods": ["BLYP", "revPBE", "RPBE", "B3LYP"], "note": "Its relaxation moved far from the starting structure, so its bonding may differ from the real crystal's."}, {"methods": ["BLYP", "PBE", "PBEsol", "revPBE", "RPBE", "r²SCAN in our DFT code, on the structure from r²SCAN", "B3LYP", "HSE06", "HSEsol", "PBE0", "r²SCAN0", "r²SCANh"], "note": "The lowest frequency is too near zero to tell whether the crystal would distort, since for such a vibration a real one under 20 cm⁻¹ can't be told from an imaginary one."}, {"methods": ["BLYP", "revPBE", "RPBE", "B3LYP"], "note": "Its layers, chains or molecules are all but unbound in this functional, so its volume probably depends on where the relaxation stopped."}, {"methods": ["B3LYP", "PBE0", "r²SCAN0", "r²SCANh"], "note": "The field's k-mesh was a little too coarse. So the response is corrected by two thirds of the change that r²SCAN shows from that mesh to a converged one, since HSE06's electronic permittivity changed by about that share in our tests."}]}}